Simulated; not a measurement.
{"formula": "TbScO3", "space_group": "Pnma", "property": "magnetic order and moments", "units": {}, "notes": ["A real order can be non-collinear, or repeat over a longer distance than any of the few arrangements that are calculated.", "A calculated order is given here only by its sort, so an antiferromagnetic one may have another pattern than the measured one.", "The measured volume is a single paper's, mostly at room temperature, and other papers' can differ from it by 1 or 2%.", "The starting structure is a measured one from the Crystallography Open Database, with 20 atoms in the primitive cell.", "Our PAW files hold the 4f electrons of Tb in the core, as those of a trivalent ion, so its 4f moments and levels are left out unless a method treats that shell by name.", "A method without structure_from relaxed the crystal itself. Its time sums all of its runs on this crystal, with any search of magnetic orders. A method with structure_from starts from that ground state, whose runs its time leaves out, and so does one with relaxed_again_from, which then relaxes the crystal by its own method. Runs on elements and free atoms, which many crystals share, are mostly left out too. Machines differ, so like runs' times can differ severalfold. K-points are counted before symmetry."], "measured": [{"quantity": "magnetic order", "value": "antiferromagnetic", "conditions": "down to 0.1 K, by magnetisation and specific heat, on a single crystal", "source": "Zhao et al., arXiv:2303.10578, 2023", "remark": "The calculation holds the 4f electrons of Tb in the core, and so leaves out their moments."}], "calculated": {"the local density approximation": [{"method": "LDA, among collinear orders", "program": "our DFT code", "values": {"magnetic order": "none"}, "volume_above_measured_percent": -4.9, "vCPU_hours": 0.073, "longest_run": "Our DFT code, LDA relaxation (20 atoms, 36 k-points, 7 steps): 26 s on 4 vCPUs (AMD EPYC)"}], "GGAs": [{"method": "AM05, among collinear orders", "program": "VASP 6.6.1", "values": {"magnetic order": "none"}, "volume_above_measured_percent": -1.9}, {"method": "BLYP, among collinear orders", "program": "our DFT code", "values": {"magnetic order": "none"}, "volume_above_measured_percent": 4.4, "vCPU_hours": 0.11, "longest_run": "Our DFT code, BLYP relaxation (20 atoms, 36 k-points, 8 steps): 32 s on 4 vCPUs (AMD EPYC)"}, {"method": "PBE, among collinear orders", "program": "VASP 6.6.1", "values": {"magnetic order": "none"}, "volume_above_measured_percent": 1.4}, {"method": "PBE, among collinear orders", "program": "our DFT code", "values": {"magnetic order": "none"}, "volume_above_measured_percent": 1.5, "vCPU_hours": 0.073, "longest_run": "Our DFT code, PBE relaxation (20 atoms, 36 k-points, 7 steps): 27 s on 4 vCPUs (AMD EPYC)"}, {"method": "PBEsol, among collinear orders", "program": "our DFT code", "values": {"magnetic order": "none"}, "volume_above_measured_percent": -2.1, "vCPU_hours": 0.074, "longest_run": "Our DFT code, PBEsol relaxation (20 atoms, 36 k-points, 7 steps): 26 s on 4 vCPUs (AMD EPYC)"}, {"method": "PBEsol, among collinear orders", "program": "VASP 6.6.1", "values": {"magnetic order": "none"}, "volume_above_measured_percent": -2.2}, {"method": "revPBE, among collinear orders", "program": "our DFT code", "values": {"magnetic order": "none"}, "volume_above_measured_percent": 3.5, "vCPU_hours": 0.082, "longest_run": "Our DFT code, revPBE relaxation (20 atoms, 36 k-points, 8 steps): 32 s on 4 vCPUs (AMD EPYC)"}, {"method": "RPBE, among collinear orders", "program": "our DFT code", "values": {"magnetic order": "none"}, "volume_above_measured_percent": 4.3, "vCPU_hours": 0.082, "longest_run": "Our DFT code, RPBE relaxation (20 atoms, 36 k-points, 8 steps): 32 s on 4 vCPUs (AMD EPYC)"}], "GGAs with dispersion forces": [{"method": "BEEF-vdW, among collinear orders", "program": "VASP 6.6.1", "values": {"magnetic order": "none"}, "volume_above_measured_percent": 2.3}, {"method": "optB86b-vdW, among collinear orders", "program": "VASP 6.6.1", "values": {"magnetic order": "none"}, "volume_above_measured_percent": -0.7}, {"method": "optB88-vdW, among collinear orders", "program": "VASP 6.6.1", "values": {"magnetic order": "none"}, "volume_above_measured_percent": 0.2}, {"method": "PBE+D3, among collinear orders", "program": "our DFT code", "values": {"magnetic order": "none"}, "volume_above_measured_percent": -0.6, "vCPU_hours": 0.072, "longest_run": "Our DFT code, PBE+D3 relaxation (20 atoms, 36 k-points, 7 steps): 26 s on 4 vCPUs (AMD EPYC)"}, {"method": "rev-vdW-DF2, among collinear orders", "program": "VASP 6.6.1", "values": {"magnetic order": "none"}, "volume_above_measured_percent": -0.5}, {"method": "revPBE+D3, among collinear orders", "program": "our DFT code", "values": {"magnetic order": "none"}, "volume_above_measured_percent": -0.5, "vCPU_hours": 0.077, "longest_run": "Our DFT code, revPBE+D3 relaxation (20 atoms, 36 k-points, 7 steps): 26 s on 4 vCPUs (AMD EPYC)"}, {"method": "rVV10, among collinear orders", "program": "VASP 6.6.1", "values": {"magnetic order": "none"}, "volume_above_measured_percent": 2.3}, {"method": "vdW-DF-cx, among collinear orders", "program": "VASP 6.6.1", "values": {"magnetic order": "none"}, "volume_above_measured_percent": -1.6}, {"method": "vdW-DF2, among collinear orders", "program": "VASP 6.6.1", "values": {"magnetic order": "none"}, "volume_above_measured_percent": 5.9}, {"method": "vdW-DF3-opt2, among collinear orders", "program": "VASP 6.6.1", "values": {"magnetic order": "none"}, "volume_above_measured_percent": -1.0}], "meta-GGAs": [{"method": "LAK, among collinear orders", "program": "VASP 6.6.1", "values": {"magnetic order": "none"}, "volume_above_measured_percent": 1.7}, {"method": "MS2, among collinear orders", "program": "VASP 6.6.1", "values": {"magnetic order": "none"}, "volume_above_measured_percent": -1.3}, {"method": "revTPSS, among collinear orders", "program": "VASP 6.6.1", "values": {"magnetic order": "none"}, "volume_above_measured_percent": -0.4}, {"method": "r²SCAN+D3, among collinear orders", "program": "our DFT code", "values": {"magnetic order": "none"}, "volume_above_measured_percent": -1.6, "vCPU_hours": 0.078, "longest_run": "Our DFT code, r²SCAN+D3 single point (20 atoms, 180 k-points): 16 s on 4 vCPUs (AMD EPYC)"}, {"method": "r²SCAN+D4, among collinear orders", "program": "our DFT code", "values": {"magnetic order": "none"}, "volume_above_measured_percent": -1.4, "vCPU_hours": 0.078, "longest_run": "Our DFT code, r²SCAN+D4 single point (20 atoms, 180 k-points): 15 s on 4 vCPUs (AMD EPYC)"}, {"method": "r²SCAN+rVV10, among collinear orders", "program": "our DFT code", "values": {"magnetic order": "none"}, "volume_above_measured_percent": -1.5, "vCPU_hours": 0.11, "longest_run": "Our DFT code, r²SCAN+rVV10 single point (20 atoms, 36 k-points, spin-polarised): 10 s on 4 vCPUs (AMD EPYC)"}, {"method": "r²SCAN, among collinear orders", "program": "our DFT code", "values": {"magnetic order": "none"}, "volume_above_measured_percent": -0.7, "vCPU_hours": 0.14, "longest_run": "Our DFT code, r²SCAN relaxation (20 atoms, 36 k-points, 6 steps): 21 s on 4 vCPUs (AMD EPYC)"}, {"method": "r²SCAN, among collinear orders", "program": "VASP 6.6.1", "values": {"magnetic order": "none"}, "volume_above_measured_percent": -0.7}, {"method": "SCAN, among collinear orders", "program": "VASP 6.6.1", "values": {"magnetic order": "none"}, "volume_above_measured_percent": -1.6}], "hybrid functionals": [{"method": "B3LYP, among a few collinear orders from r²SCAN's search", "program": "our DFT code", "values": {"magnetic order": "none"}, "volume_above_measured_percent": 1.8, "vCPU_hours": 1.3, "longest_run": "Our DFT code, B3LYP relaxation (20 atoms, 18 k-points, 7 steps): 3.2 min on 16 vCPUs (AMD EPYC)"}, {"method": "HSE06+D3, among a few collinear orders from r²SCAN's search", "program": "our DFT code", "values": {"magnetic order": "none"}, "volume_above_measured_percent": -3.4, "vCPU_hours": 1.4, "longest_run": "Our DFT code, HSE06+D3 relaxation (20 atoms, 18 k-points, 6 steps): 3.2 min on 16 vCPUs (Intel Xeon)"}, {"method": "HSE06, among a few collinear orders from r²SCAN's search", "program": "our DFT code", "values": {"magnetic order": "none"}, "volume_above_measured_percent": -0.8, "vCPU_hours": 0.86, "longest_run": "Our DFT code, HSE06 relaxation (20 atoms, 18 k-points, 5 steps): 1.7 min on 16 vCPUs (AMD EPYC)"}, {"method": "HSEsol, among a few collinear orders from r²SCAN's search", "program": "our DFT code", "values": {"magnetic order": "none"}, "volume_above_measured_percent": -3.2, "vCPU_hours": 1.5, "longest_run": "Our DFT code, HSEsol relaxation (20 atoms, 18 k-points, 6 steps): 3.6 min on 16 vCPUs (Intel Xeon)"}, {"method": "PBE0, among a few collinear orders from r²SCAN's search", "program": "our DFT code", "values": {"magnetic order": "none"}, "volume_above_measured_percent": -0.9, "vCPU_hours": 1.4, "longest_run": "Our DFT code, PBE0 relaxation (20 atoms, 18 k-points, 4 steps): 3.5 min on 16 vCPUs (AMD EPYC)"}, {"method": "r²SCAN0, among a few collinear orders from r²SCAN's search", "program": "our DFT code", "values": {"magnetic order": "none"}, "volume_above_measured_percent": -1.8, "vCPU_hours": 1.0, "longest_run": "Our DFT code, r²SCAN0 relaxation (20 atoms, 18 k-points, 4 steps): 2.3 min on 16 vCPUs (AMD EPYC)"}, {"method": "r²SCANh, among a few collinear orders from r²SCAN's search", "program": "our DFT code", "values": {"magnetic order": "none"}, "volume_above_measured_percent": -1.2, "vCPU_hours": 0.64, "longest_run": "Our DFT code, r²SCANh relaxation (20 atoms, 18 k-points, 4 steps): 75 s on 16 vCPUs (AMD EPYC)"}]}, "without_a_value": [{"methods": ["HSE06 in VASP"], "why": "Our set-up doesn't run it."}, {"methods": ["r²SCAN in ABINIT"], "why": "Our set-up doesn't run it."}, {"methods": ["r²SCAN-L in VASP"], "why": "Our set-up doesn't run it."}, {"methods": ["OFR2 in VASP"], "why": "Our set-up doesn't run it."}]}